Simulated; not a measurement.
{"formula": "WSi2", "space_group": "I4/mmm", "property": "cell", "units": {"volume": "Å³ per atom", "a": "Å", "c": "Å"}, "notes": ["The measured volume is a single paper's, mostly at room temperature, and other papers' can differ from it by 1 or 2%.", "A calculated cell leaves out zero-point and thermal expansion, unless its method names them.", "The starting structure is a measured one from the Crystallography Open Database, with 3 atoms in the primitive cell.", "A method without structure_from relaxed the crystal itself. Its time sums all of its runs on this crystal, with any search of magnetic orders. A method with structure_from starts from that ground state, whose runs its time leaves out, and so does one with relaxed_again_from, which then relaxes the crystal by its own method. Runs on elements and free atoms, which many crystals share, are mostly left out too. Machines differ, so like runs' times can differ severalfold. K-points are counted before symmetry."], "measured": [{"quantity": "volume", "value": 13.48, "conditions": "at an unlisted temperature", "source": "Materials Research Society Symposia Proceedings 646 N4.3.1, 2001; COD 1532195"}, {"quantity": "a", "value": 3.214, "conditions": "at an unlisted temperature", "source": "Materials Research Society Symposia Proceedings 646 N4.3.1, 2001; COD 1532195"}, {"quantity": "c", "value": 7.83, "conditions": "at an unlisted temperature", "source": "Materials Research Society Symposia Proceedings 646 N4.3.1, 2001; COD 1532195"}], "calculated": {"learned potentials": [{"method": "MACE-MPA-0 (a learned potential that was trained on PBE), at its own relaxed structure and not DFT's", "program": "UPET 0.3.1; MACE 0.3.16; ASE 3.30", "calculation": "a look by learned potentials", "values": {"volume": 13.51}, "minus_measured": {"volume": 0.03}, "vCPU_hours": 0.17, "longest_run": "The learned potentials MACE-MPA-0, PET-MAD, PET-OMat and PET-OMATPES, relaxation in each (3 atoms): 29 s on 4 vCPUs (AMD EPYC)", "time_is_shared_with": ["PET-MAD", "PET-OMATPES", "PET-OMat"]}, {"method": "PET-MAD (a learned potential that was trained on r²SCAN), at its own relaxed structure and not DFT's", "program": "UPET 0.3.1; MACE 0.3.16; ASE 3.30", "calculation": "a look by learned potentials", "values": {"volume": 13.33}, "minus_measured": {"volume": -0.15}, "vCPU_hours": 0.17, "longest_run": "The learned potentials MACE-MPA-0, PET-MAD, PET-OMat and PET-OMATPES, relaxation in each (3 atoms): 29 s on 4 vCPUs (AMD EPYC)", "time_is_shared_with": ["PET-OMATPES", "PET-OMat", "MACE-MPA-0"]}, {"method": "PET-OMat (a learned potential that was trained on PBE), at its own relaxed structure and not DFT's", "program": "UPET 0.3.1; MACE 0.3.16; ASE 3.30", "calculation": "a look by learned potentials", "values": {"volume": 13.67}, "minus_measured": {"volume": 0.19}, "vCPU_hours": 0.17, "longest_run": "The learned potentials MACE-MPA-0, PET-MAD, PET-OMat and PET-OMATPES, relaxation in each (3 atoms): 29 s on 4 vCPUs (AMD EPYC)", "time_is_shared_with": ["PET-MAD", "PET-OMATPES", "MACE-MPA-0"]}, {"method": "PET-OMATPES (a learned potential that was trained on r²SCAN), at its own relaxed structure and not DFT's", "program": "UPET 0.3.1; MACE 0.3.16; ASE 3.30", "calculation": "a look by learned potentials", "values": {"volume": 13.44}, "minus_measured": {"volume": -0.04}, "vCPU_hours": 0.17, "longest_run": "The learned potentials MACE-MPA-0, PET-MAD, PET-OMat and PET-OMATPES, relaxation in each (3 atoms): 29 s on 4 vCPUs (AMD EPYC)", "time_is_shared_with": ["PET-MAD", "PET-OMat", "MACE-MPA-0"]}], "the local density approximation": [{"method": "LDA", "program": "our DFT code", "values": {"volume": 13.14, "a": 3.186, "c": 7.771}, "minus_measured": {"volume": -0.34, "a": -0.028, "c": -0.059}, "volume_above_measured_percent": -2.5, "vCPU_hours": 0.037, "longest_run": "Our DFT code, LDA relaxation (3 atoms, 5,400 k-points, 4 steps): 13 s on 4 vCPUs (AMD EPYC)"}], "GGAs": [{"method": "AM05", "program": "VASP 6.6.1", "values": {"volume": 13.26, "a": 3.193, "c": 7.805}, "minus_measured": {"volume": -0.22, "a": -0.021, "c": -0.025}, "volume_above_measured_percent": -1.6}, {"method": "BLYP", "program": "our DFT code", "values": {"volume": 14.3, "a": 3.285, "c": 7.947}, "minus_measured": {"volume": 0.82, "a": 0.071, "c": 0.117}, "volume_above_measured_percent": 6.0, "vCPU_hours": 0.036, "longest_run": "Our DFT code, BLYP relaxation (3 atoms, 972 k-points, 7 steps): 12 s on 4 vCPUs (AMD EPYC)"}, {"method": "PBE", "program": "VASP 6.6.1", "values": {"volume": 13.67, "a": 3.229, "c": 7.865}, "minus_measured": {"volume": 0.19, "a": 0.015, "c": 0.035}, "volume_above_measured_percent": 1.4}, {"method": "PBE", "program": "our DFT code", "values": {"volume": 13.67, "a": 3.229, "c": 7.866}, "minus_measured": {"volume": 0.19, "a": 0.015, "c": 0.036}, "volume_above_measured_percent": 1.4, "vCPU_hours": 0.029, "longest_run": "Our DFT code, PBE relaxation (3 atoms, 5,400 k-points, 5 steps): 11 s on 4 vCPUs (AMD EPYC)"}, {"method": "PBEsol", "program": "our DFT code", "values": {"volume": 13.36, "a": 3.203, "c": 7.815}, "minus_measured": {"volume": -0.12, "a": -0.011, "c": -0.015}, "volume_above_measured_percent": -0.9, "vCPU_hours": 0.027, "longest_run": "Our DFT code, PBEsol relaxation (3 atoms, 5,400 k-points, 4 steps): 9 s on 4 vCPUs (AMD EPYC)"}, {"method": "PBEsol", "program": "VASP 6.6.1", "values": {"volume": 13.37, "a": 3.203, "c": 7.816}, "minus_measured": {"volume": -0.11, "a": -0.011, "c": -0.014}, "volume_above_measured_percent": -0.8}, {"method": "revPBE", "program": "our DFT code", "values": {"volume": 13.8, "a": 3.239, "c": 7.889}, "minus_measured": {"volume": 0.32, "a": 0.025, "c": 0.059}, "volume_above_measured_percent": 2.4, "vCPU_hours": 0.04, "longest_run": "Our DFT code, revPBE relaxation (3 atoms, 5,400 k-points, 5 steps): 15 s on 4 vCPUs (AMD EPYC)"}, {"method": "RPBE", "program": "our DFT code", "values": {"volume": 13.84, "a": 3.243, "c": 7.897}, "minus_measured": {"volume": 0.36, "a": 0.029, "c": 0.067}, "volume_above_measured_percent": 2.7, "vCPU_hours": 0.033, "longest_run": "Our DFT code, RPBE relaxation (3 atoms, 4,800 k-points, 6 steps): 12 s on 4 vCPUs (AMD EPYC)"}], "GGAs with dispersion forces": [{"method": "BEEF-vdW", "program": "VASP 6.6.1", "values": {"volume": 13.6, "a": 3.222, "c": 7.858}, "minus_measured": {"volume": 0.12, "a": 0.008, "c": 0.028}, "volume_above_measured_percent": 0.9}, {"method": "optB86b-vdW", "program": "VASP 6.6.1", "values": {"volume": 13.6, "a": 3.223, "c": 7.853}, "minus_measured": {"volume": 0.12, "a": 0.009, "c": 0.023}, "volume_above_measured_percent": 0.9}, {"method": "optB88-vdW", "program": "VASP 6.6.1", "values": {"volume": 13.82, "a": 3.243, "c": 7.882}, "minus_measured": {"volume": 0.34, "a": 0.029, "c": 0.052}, "volume_above_measured_percent": 2.5}, {"method": "PBE+D3", "program": "our DFT code", "values": {"volume": 13.25, "a": 3.193, "c": 7.797}, "minus_measured": {"volume": -0.23, "a": -0.021, "c": -0.033}, "volume_above_measured_percent": -1.7, "vCPU_hours": 0.037, "longest_run": "Our DFT code, PBE+D3 relaxation (3 atoms, 5,400 k-points, 4 steps): 12 s on 4 vCPUs (AMD EPYC)"}, {"method": "rev-vdW-DF2", "program": "VASP 6.6.1", "values": {"volume": 13.61, "a": 3.224, "c": 7.855}, "minus_measured": {"volume": 0.13, "a": 0.01, "c": 0.025}, "volume_above_measured_percent": 0.9}, {"method": "revPBE+D3", "program": "our DFT code", "values": {"volume": 13.0, "a": 3.171, "c": 7.759}, "minus_measured": {"volume": -0.48, "a": -0.043, "c": -0.071}, "volume_above_measured_percent": -3.6, "vCPU_hours": 0.031, "longest_run": "Our DFT code, revPBE+D3 relaxation (3 atoms, 5,400 k-points, 4 steps): 10 s on 4 vCPUs (AMD EPYC)"}, {"method": "rVV10", "program": "VASP 6.6.1", "values": {"volume": 13.86, "a": 3.244, "c": 7.907}, "minus_measured": {"volume": 0.38, "a": 0.03, "c": 0.077}, "volume_above_measured_percent": 2.8}, {"method": "vdW-DF-cx", "program": "VASP 6.6.1", "values": {"volume": 13.49, "a": 3.213, "c": 7.837}, "minus_measured": {"volume": 0.01, "a": -0.001, "c": 0.007}, "volume_above_measured_percent": 0.0}, {"method": "vdW-DF2", "program": "VASP 6.6.1", "values": {"volume": 14.47, "a": 3.297, "c": 7.987}, "minus_measured": {"volume": 0.99, "a": 0.083, "c": 0.157}, "volume_above_measured_percent": 7.3}, {"method": "vdW-DF3-opt2", "program": "VASP 6.6.1", "values": {"volume": 13.58, "a": 3.221, "c": 7.85}, "minus_measured": {"volume": 0.1, "a": 0.007, "c": 0.02}, "volume_above_measured_percent": 0.7}], "meta-GGAs": [{"method": "LAK", "program": "VASP 6.6.1", "values": {"volume": 13.55, "a": 3.224, "c": 7.824}, "minus_measured": {"volume": 0.07, "a": 0.01, "c": -0.006}, "volume_above_measured_percent": 0.5}, {"method": "MS2", "program": "VASP 6.6.1", "values": {"volume": 13.34, "a": 3.2, "c": 7.818}, "minus_measured": {"volume": -0.14, "a": -0.014, "c": -0.012}, "volume_above_measured_percent": -1.0}, {"method": "OFR2", "program": "VASP 6.6.1", "values": {"volume": 13.37, "a": 3.207, "c": 7.798}, "minus_measured": {"volume": -0.11, "a": -0.007, "c": -0.032}, "volume_above_measured_percent": -0.8}, {"method": "revTPSS", "program": "VASP 6.6.1", "values": {"volume": 13.28, "a": 3.194, "c": 7.813}, "minus_measured": {"volume": -0.2, "a": -0.02, "c": -0.017}, "volume_above_measured_percent": -1.5}, {"method": "r²SCAN", "program": "our DFT code", "values": {"volume": 13.42, "a": 3.212, "c": 7.803}, "minus_measured": {"volume": -0.06, "a": -0.002, "c": -0.027}, "volume_above_measured_percent": -0.5, "vCPU_hours": 0.15, "longest_run": "Our DFT code, r²SCAN relaxation (3 atoms, 972 k-points, 6 steps): 37 s on 4 vCPUs (Intel Xeon)"}, {"method": "r²SCAN", "program": "VASP 6.6.1", "values": {"volume": 13.4, "a": 3.211, "c": 7.8}, "minus_measured": {"volume": -0.08, "a": -0.003, "c": -0.03}, "volume_above_measured_percent": -0.6}, {"method": "r²SCAN", "program": "ABINIT 10.8.3", "values": {"volume": 13.43, "a": 3.213, "c": 7.807}, "minus_measured": {"volume": -0.05, "a": -0.001, "c": -0.023}, "volume_above_measured_percent": -0.4}, {"method": "r²SCAN+D3", "program": "our DFT code", "values": {"volume": 13.23, "a": 3.195, "c": 7.773}, "minus_measured": {"volume": -0.25, "a": -0.019, "c": -0.057}, "volume_above_measured_percent": -1.9, "vCPU_hours": 0.087, "longest_run": "Our DFT code, r²SCAN+D3 relaxation (3 atoms, 5,400 k-points, 6 steps): 12 s on 16 vCPUs (Intel Xeon)"}, {"method": "r²SCAN+D4", "program": "our DFT code", "values": {"volume": 13.31, "a": 3.202, "c": 7.786}, "minus_measured": {"volume": -0.17, "a": -0.012, "c": -0.044}, "volume_above_measured_percent": -1.3, "vCPU_hours": 0.084, "longest_run": "Our DFT code, r²SCAN+D4 relaxation (3 atoms, 5,400 k-points, 5 steps): 11 s on 16 vCPUs (Intel Xeon)"}, {"method": "r²SCAN+rVV10", "program": "our DFT code", "values": {"volume": 13.35, "a": 3.206, "c": 7.795}, "minus_measured": {"volume": -0.13, "a": -0.008, "c": -0.035}, "volume_above_measured_percent": -1.0, "vCPU_hours": 0.083, "longest_run": "Our DFT code, r²SCAN+rVV10 relaxation (3 atoms, 972 k-points, 5 steps): 12 s on 4 vCPUs (AMD EPYC)"}, {"method": "r²SCAN-L", "program": "VASP 6.6.1", "values": {"volume": 13.52, "a": 3.221, "c": 7.819}, "minus_measured": {"volume": 0.04, "a": 0.007, "c": -0.011}, "volume_above_measured_percent": 0.3}, {"method": "SCAN", "program": "VASP 6.6.1", "values": {"volume": 13.3, "a": 3.198, "c": 7.804}, "minus_measured": {"volume": -0.18, "a": -0.016, "c": -0.026}, "volume_above_measured_percent": -1.3}], "hybrid functionals": [{"method": "B3LYP", "program": "our DFT code", "values": {"volume": 13.83, "a": 3.249, "c": 7.862}, "minus_measured": {"volume": 0.35, "a": 0.035, "c": 0.032}, "volume_above_measured_percent": 2.6, "vCPU_hours": 13, "longest_run": "Our DFT code, B3LYP single point (3 atoms, 512 k-points, spin-polarised): 19 min on 16 vCPUs (Intel Xeon)"}, {"method": "HSE06", "program": "our DFT code", "values": {"volume": 13.36, "a": 3.206, "c": 7.799}, "minus_measured": {"volume": -0.12, "a": -0.008, "c": -0.031}, "volume_above_measured_percent": -0.9, "vCPU_hours": 7.4, "longest_run": "Our DFT code, HSE06 single point (3 atoms, 512 k-points, spin-polarised): 12 min on 16 vCPUs (AMD EPYC)"}, {"method": "HSE06", "program": "VASP 6.6.1", "values": {"volume": 13.31, "a": 3.201, "c": 7.794}, "minus_measured": {"volume": -0.17, "a": -0.013, "c": -0.036}, "volume_above_measured_percent": -1.3}, {"method": "HSE06+D3", "program": "our DFT code", "values": {"volume": 12.86, "a": 3.161, "c": 7.717}, "minus_measured": {"volume": -0.62, "a": -0.053, "c": -0.113}, "volume_above_measured_percent": -4.6, "vCPU_hours": 9.5, "longest_run": "Our DFT code, HSE06+D3 single point (3 atoms, 512 k-points, spin-polarised): 11 min on 16 vCPUs (AMD EPYC)"}, {"method": "HSEsol", "program": "our DFT code", "values": {"volume": 13.17, "a": 3.189, "c": 7.768}, "minus_measured": {"volume": -0.31, "a": -0.025, "c": -0.062}, "volume_above_measured_percent": -2.3, "vCPU_hours": 11, "longest_run": "Our DFT code, HSEsol relaxation (3 atoms, 512 k-points, 5 steps): 16 min on 16 vCPUs (Intel Xeon)"}, {"method": "PBE0", "program": "our DFT code", "values": {"volume": 13.34, "a": 3.204, "c": 7.798}, "minus_measured": {"volume": -0.14, "a": -0.01, "c": -0.032}, "volume_above_measured_percent": -1.0, "vCPU_hours": 13, "longest_run": "Our DFT code, PBE0 single point (3 atoms, 512 k-points, spin-polarised): 24 min on 16 vCPUs (Intel Xeon)"}, {"method": "r²SCAN0", "program": "our DFT code", "values": {"volume": 13.19, "a": 3.193, "c": 7.764}, "minus_measured": {"volume": -0.29, "a": -0.021, "c": -0.066}, "volume_above_measured_percent": -2.1, "vCPU_hours": 18, "longest_run": "Our DFT code, r²SCAN0 relaxation (3 atoms, 512 k-points, 5 steps): 24 min on 16 vCPUs (Intel Xeon)"}, {"method": "r²SCANh", "program": "our DFT code", "values": {"volume": 13.32, "a": 3.204, "c": 7.787}, "minus_measured": {"volume": -0.16, "a": -0.01, "c": -0.043}, "volume_above_measured_percent": -1.2, "vCPU_hours": 10, "longest_run": "Our DFT code, r²SCANh single point (3 atoms, 512 k-points, spin-polarised): 20 min on 16 vCPUs (AMD EPYC)"}]}, "without_a_value": [{"methods": ["PBE+U in our DFT code"], "why": "Our set-up doesn't run it: PBE+U's Hubbard U and elements' energies were fitted to oxides, and don't hold in an alloy."}]}